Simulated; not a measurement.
{"formula": "ZnTe", "space_group": "F-43m", "property": "sound and Debye temperature", "units": {"Debye temperature": "K"}, "notes": ["The starting structure is a measured one from the Crystallography Open Database, with 2 atoms in the primitive cell.", "A method without structure_from relaxed the crystal itself. Its time sums all of its runs on this crystal, with any search of magnetic orders. A method with structure_from starts from that ground state, whose runs its time leaves out, and so does one with relaxed_again_from, which then relaxes the crystal by its own method. Runs on elements and free atoms, which many crystals share, are mostly left out too. Machines differ, so like runs' times can differ severalfold. K-points are counted before symmetry."], "measured": [{"quantity": "Debye temperature", "value": 225, "conditions": "from low-temperature elastic constants, on a single crystal", "source": "Lee, Journal of Applied Physics, 1970"}], "calculated": {"the local density approximation": [{"method": "LDA, from the elastic constants", "program": "our DFT code", "structure_from": "LDA", "calculation": "Christoffel's equation for sound", "values": {"Debye temperature": 231}, "minus_measured": {"Debye temperature": 6}, "vCPU_hours": 0.0089, "longest_run": "Our DFT code, LDA relaxation in a fixed cell for the elastic constants (2 atoms, 7×7×7 k-mesh, 3 steps): 4 s on 4 vCPUs (Intel Xeon)"}], "GGAs": [{"method": "AM05, from the elastic constants", "program": "VASP 6.6.1", "structure_from": "AM05", "calculation": "Christoffel's equation for sound", "values": {"Debye temperature": 225}, "minus_measured": {"Debye temperature": 0}}, {"method": "BLYP, from the elastic constants", "program": "our DFT code", "structure_from": "BLYP", "calculation": "Christoffel's equation for sound", "values": {"Debye temperature": 211}, "minus_measured": {"Debye temperature": -14}, "vCPU_hours": 0.022, "longest_run": "Our DFT code, BLYP relaxation in a fixed cell for the elastic constants (2 atoms, 9×9×9 k-mesh, 3 steps): 10 s on 4 vCPUs (Intel Xeon)"}, {"method": "PBE, from the elastic constants", "program": "our DFT code", "structure_from": "PBE", "calculation": "Christoffel's equation for sound", "values": {"Debye temperature": 217}, "minus_measured": {"Debye temperature": -8}, "vCPU_hours": 0.012, "longest_run": "Our DFT code, PBE relaxation in a fixed cell for the elastic constants (2 atoms, 7×7×7 k-mesh, 3 steps): 6 s on 4 vCPUs (Intel Xeon)"}, {"method": "PBEsol, from the elastic constants", "program": "our DFT code", "structure_from": "PBEsol", "calculation": "Christoffel's equation for sound", "values": {"Debye temperature": 222}, "minus_measured": {"Debye temperature": -3}, "vCPU_hours": 0.0078, "longest_run": "Our DFT code, PBEsol relaxation in a fixed cell for the elastic constants (2 atoms, 7×7×7 k-mesh, 2 steps): 4 s on 4 vCPUs (Intel Xeon)"}, {"method": "revPBE, from the elastic constants", "program": "our DFT code", "structure_from": "revPBE", "calculation": "Christoffel's equation for sound", "values": {"Debye temperature": 213}, "minus_measured": {"Debye temperature": -12}, "vCPU_hours": 0.011, "longest_run": "Our DFT code, revPBE relaxation in a fixed cell for the elastic constants (2 atoms, 7×7×7 k-mesh, 3 steps): 5 s on 4 vCPUs (Intel Xeon)"}, {"method": "RPBE, from the elastic constants", "program": "our DFT code", "structure_from": "RPBE", "calculation": "Christoffel's equation for sound", "values": {"Debye temperature": 212}, "minus_measured": {"Debye temperature": -13}, "vCPU_hours": 0.016, "longest_run": "Our DFT code, RPBE relaxation in a fixed cell for the elastic constants (2 atoms, 7×7×7 k-mesh, 3 steps): 7 s on 4 vCPUs (Intel Xeon)"}], "GGAs with dispersion forces": [{"method": "BEEF-vdW, from the elastic constants", "program": "VASP 6.6.1", "structure_from": "BEEF-vdW", "calculation": "Christoffel's equation for sound", "values": {"Debye temperature": 210}, "minus_measured": {"Debye temperature": -15}}, {"method": "optB86b-vdW, from the elastic constants", "program": "VASP 6.6.1", "structure_from": "optB86b-vdW", "calculation": "Christoffel's equation for sound", "values": {"Debye temperature": 215}, "minus_measured": {"Debye temperature": -10}}, {"method": "optB88-vdW, from the elastic constants", "program": "VASP 6.6.1", "structure_from": "optB88-vdW", "calculation": "Christoffel's equation for sound", "values": {"Debye temperature": 213}, "minus_measured": {"Debye temperature": -12}}, {"method": "PBE+D3, from the elastic constants", "program": "our DFT code", "structure_from": "PBE+D3", "calculation": "Christoffel's equation for sound", "values": {"Debye temperature": 218}, "minus_measured": {"Debye temperature": -7}, "vCPU_hours": 0.012, "longest_run": "Our DFT code, PBE+D3 relaxation in a fixed cell for the elastic constants (2 atoms, 7×7×7 k-mesh, 3 steps): 6 s on 4 vCPUs (Intel Xeon)"}, {"method": "rev-vdW-DF2, from the elastic constants", "program": "VASP 6.6.1", "structure_from": "rev-vdW-DF2", "calculation": "Christoffel's equation for sound", "values": {"Debye temperature": 215}, "minus_measured": {"Debye temperature": -10}}, {"method": "revPBE+D3, from the elastic constants", "program": "our DFT code", "structure_from": "revPBE+D3", "calculation": "Christoffel's equation for sound", "values": {"Debye temperature": 214}, "minus_measured": {"Debye temperature": -11}, "vCPU_hours": 0.011, "longest_run": "Our DFT code, revPBE+D3 relaxation in a fixed cell for the elastic constants (2 atoms, 7×7×7 k-mesh, 3 steps): 5 s on 4 vCPUs (Intel Xeon)"}, {"method": "rVV10, from the elastic constants", "program": "VASP 6.6.1", "structure_from": "rVV10", "calculation": "Christoffel's equation for sound", "values": {"Debye temperature": 211}, "minus_measured": {"Debye temperature": -14}}, {"method": "vdW-DF-cx, from the elastic constants", "program": "VASP 6.6.1", "structure_from": "vdW-DF-cx", "calculation": "Christoffel's equation for sound", "values": {"Debye temperature": 217}, "minus_measured": {"Debye temperature": -8}}, {"method": "vdW-DF2, from the elastic constants", "program": "VASP 6.6.1", "structure_from": "vdW-DF2", "calculation": "Christoffel's equation for sound", "values": {"Debye temperature": 201}, "minus_measured": {"Debye temperature": -24}}, {"method": "vdW-DF3-opt2, from the elastic constants", "program": "VASP 6.6.1", "structure_from": "vdW-DF3-opt2", "calculation": "Christoffel's equation for sound", "values": {"Debye temperature": 216}, "minus_measured": {"Debye temperature": -9}}], "meta-GGAs": [{"method": "LAK, from the elastic constants", "program": "VASP 6.6.1", "structure_from": "LAK", "calculation": "Christoffel's equation for sound", "values": {"Debye temperature": 227}, "minus_measured": {"Debye temperature": 2}}, {"method": "MS2, from the elastic constants", "program": "VASP 6.6.1", "structure_from": "MS2", "calculation": "Christoffel's equation for sound", "values": {"Debye temperature": 228}, "minus_measured": {"Debye temperature": 3}}, {"method": "OFR2, from the elastic constants", "program": "VASP 6.6.1", "structure_from": "OFR2", "calculation": "Christoffel's equation for sound", "values": {"Debye temperature": 224}, "minus_measured": {"Debye temperature": -1}}, {"method": "revTPSS, from the elastic constants", "program": "VASP 6.6.1", "structure_from": "revTPSS", "calculation": "Christoffel's equation for sound", "values": {"Debye temperature": 218}, "minus_measured": {"Debye temperature": -7}}, {"method": "r²SCAN+D3, from the elastic constants", "program": "our DFT code", "structure_from": "r²SCAN+D3", "calculation": "Christoffel's equation for sound", "values": {"Debye temperature": 229}, "minus_measured": {"Debye temperature": 4}, "vCPU_hours": 0.024, "longest_run": "Our DFT code, r²SCAN+D3 relaxation in a fixed cell for the elastic constants (2 atoms, 7×7×7 k-mesh, 3 steps): 12 s on 4 vCPUs (Intel Xeon)"}, {"method": "r²SCAN+D4, from the elastic constants", "program": "our DFT code", "structure_from": "r²SCAN+D4", "calculation": "Christoffel's equation for sound", "values": {"Debye temperature": 229}, "minus_measured": {"Debye temperature": 4}, "vCPU_hours": 0.047, "longest_run": "Our DFT code, r²SCAN+D4 relaxation in a fixed cell for the elastic constants (2 atoms, 7×7×7 k-mesh, 3 steps): 29 s on 4 vCPUs (Intel Xeon)"}, {"method": "r²SCAN+rVV10, from the elastic constants", "program": "our DFT code", "structure_from": "r²SCAN+rVV10", "calculation": "Christoffel's equation for sound", "values": {"Debye temperature": 227}, "minus_measured": {"Debye temperature": 2}, "vCPU_hours": 0.057, "longest_run": "Our DFT code, r²SCAN+rVV10 relaxation in a fixed cell for the elastic constants (2 atoms, 7×7×7 k-mesh, 3 steps): 37 s on 4 vCPUs (Intel Xeon)"}, {"method": "r²SCAN, from the elastic constants", "program": "our DFT code", "structure_from": "r²SCAN", "calculation": "Christoffel's equation for sound", "values": {"Debye temperature": 228}, "minus_measured": {"Debye temperature": 3}, "vCPU_hours": 0.022, "longest_run": "Our DFT code, r²SCAN relaxation in a fixed cell for the elastic constants (2 atoms, 7×7×7 k-mesh, 3 steps): 10 s on 4 vCPUs (Intel Xeon)"}, {"method": "r²SCAN, from the elastic constants", "program": "VASP 6.6.1", "structure_from": "r²SCAN", "calculation": "Christoffel's equation for sound", "values": {"Debye temperature": 228}, "minus_measured": {"Debye temperature": 3}}, {"method": "SCAN, from the elastic constants", "program": "VASP 6.6.1", "structure_from": "SCAN", "calculation": "Christoffel's equation for sound", "values": {"Debye temperature": 228}, "minus_measured": {"Debye temperature": 3}}], "hybrid functionals": [{"method": "B3LYP, from the polycrystal's moduli", "program": "our DFT code", "structure_from": "B3LYP", "calculation": "small strains in a hybrid", "notes": ["Our DFT code strained the relaxed crystal in B3LYP. Its stresses are corrected for a coarse k-mesh by runs of r²SCAN."], "values": {"Debye temperature": 225}, "minus_measured": {"Debye temperature": 0}, "vCPU_hours": 0.14, "longest_run": "Our DFT code, r²SCAN relaxation in a fixed cell for the elastic constants (2 atoms, 7×7×7 k-mesh, 3 steps): 14 s on 4 vCPUs (Intel Xeon)"}, {"method": "HSE06+D3, from the polycrystal's moduli", "program": "our DFT code", "structure_from": "HSE06+D3", "calculation": "small strains in HSE06", "notes": ["Our DFT code strained the relaxed crystal in HSE06+D3. Its stresses are corrected for a coarse k-mesh by runs of r²SCAN+rVV10."], "values": {"Debye temperature": 228}, "minus_measured": {"Debye temperature": 3}, "vCPU_hours": 0.46, "longest_run": "Our DFT code, HSE06+D3 relaxation in a fixed cell for the elastic constants (2 atoms, 5×5×5 k-mesh, 2 steps): 61 s on 16 vCPUs (Intel Xeon)"}, {"method": "HSE06, from the polycrystal's moduli", "program": "our DFT code", "structure_from": "HSE06", "calculation": "small strains in HSE06", "notes": ["Our DFT code strained the relaxed crystal in HSE06. Its stresses are corrected for a coarse k-mesh by runs of r²SCAN."], "values": {"Debye temperature": 227}, "minus_measured": {"Debye temperature": 2}, "vCPU_hours": 0.2, "longest_run": "Our DFT code, HSE06 relaxation in a fixed cell for the elastic constants (2 atoms, 5×5×5 k-mesh, 2 steps): 24 s on 16 vCPUs (Intel Xeon)"}, {"method": "HSEsol, from the polycrystal's moduli", "program": "our DFT code", "structure_from": "HSEsol", "calculation": "small strains in a hybrid", "notes": ["Our DFT code strained the relaxed crystal in HSEsol. Its stresses are corrected for a coarse k-mesh by runs of r²SCAN."], "values": {"Debye temperature": 232}, "minus_measured": {"Debye temperature": 7}, "vCPU_hours": 0.13, "longest_run": "Our DFT code, HSEsol relaxation in a fixed cell for the elastic constants (2 atoms, 5×5×5 k-mesh, 2 steps): 11 s on 16 vCPUs (AMD EPYC)"}, {"method": "PBE0, from the polycrystal's moduli", "program": "our DFT code", "structure_from": "PBE0", "calculation": "small strains in a hybrid", "notes": ["Our DFT code strained the relaxed crystal in PBE0. Its stresses are corrected for a coarse k-mesh by runs of r²SCAN."], "values": {"Debye temperature": 228}, "minus_measured": {"Debye temperature": 3}, "vCPU_hours": 0.13, "longest_run": "Our DFT code, r²SCAN relaxation in a fixed cell for the elastic constants (2 atoms, 7×7×7 k-mesh, 3 steps): 13 s on 4 vCPUs (Intel Xeon)"}, {"method": "r²SCAN0, from the polycrystal's moduli", "program": "our DFT code", "structure_from": "r²SCAN0", "calculation": "small strains in a hybrid", "notes": ["Our DFT code strained the relaxed crystal in r²SCAN0. Its stresses are corrected for a coarse k-mesh by runs of r²SCAN."], "values": {"Debye temperature": 234}, "minus_measured": {"Debye temperature": 9}, "vCPU_hours": 0.13, "longest_run": "Our DFT code, r²SCAN0 relaxation in a fixed cell for the elastic constants (2 atoms, 5×5×5 k-mesh, 1 step): 11 s on 16 vCPUs (AMD EPYC)"}, {"method": "r²SCANh, from the polycrystal's moduli", "program": "our DFT code", "structure_from": "r²SCANh", "calculation": "small strains in a hybrid", "notes": ["Our DFT code strained the relaxed crystal in r²SCANh. Its stresses are corrected for a coarse k-mesh by runs of r²SCAN."], "values": {"Debye temperature": 232}, "minus_measured": {"Debye temperature": 7}, "vCPU_hours": 0.14, "longest_run": "Our DFT code, r²SCANh relaxation in a fixed cell for the elastic constants (2 atoms, 5×5×5 k-mesh, 1 step): 13 s on 16 vCPUs (AMD EPYC)"}]}}